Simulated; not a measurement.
{"formula": "TbScO3", "space_group": "Pnma", "property": "cell", "units": {"volume": "Å³ per atom", "a": "Å", "b": "Å", "c": "Å"}, "notes": ["The measured volume is a single paper's, mostly at room temperature, and other papers' can differ from it by 1 or 2%.", "A calculated cell leaves out zero-point and thermal expansion, unless its method names them.", "The starting structure is a measured one from the Crystallography Open Database, with 20 atoms in the primitive cell.", "Our PAW files hold the 4f electrons of Tb in the core, as those of a trivalent ion, so its 4f moments and levels are left out unless a method treats that shell by name.", "A method without structure_from relaxed the crystal itself. Its time sums all of its runs on this crystal, with any search of magnetic orders. A method with structure_from starts from that ground state, whose runs its time leaves out, and so does one with relaxed_again_from, which then relaxes the crystal by its own method. Runs on elements and free atoms, which many crystals share, are mostly left out too. Machines differ, so like runs' times can differ severalfold. K-points are counted before symmetry."], "measured": [{"quantity": "volume", "value": 12.39, "conditions": "at an unlisted temperature", "source": "Liferovich and Mitchell, Journal of Solid State Chemistry 177, 2188, 2004; COD 1534045"}, {"quantity": "a", "value": 5.729, "conditions": "at an unlisted temperature", "source": "Liferovich and Mitchell, Journal of Solid State Chemistry 177, 2188, 2004; COD 1534045"}, {"quantity": "b", "value": 7.917, "conditions": "at an unlisted temperature", "source": "Liferovich and Mitchell, Journal of Solid State Chemistry 177, 2188, 2004; COD 1534045"}, {"quantity": "c", "value": 5.465, "conditions": "at an unlisted temperature", "source": "Liferovich and Mitchell, Journal of Solid State Chemistry 177, 2188, 2004; COD 1534045"}], "calculated": {"the local density approximation": [{"method": "LDA", "program": "our DFT code", "values": {"volume": 11.78, "a": 5.656, "b": 7.78, "c": 5.356}, "minus_measured": {"volume": -0.61, "a": -0.073, "b": -0.137, "c": -0.109}, "volume_above_measured_percent": -4.9, "vCPU_hours": 0.073, "longest_run": "Our DFT code, LDA relaxation (20 atoms, 36 k-points, 7 steps): 26 s on 4 vCPUs (AMD EPYC)"}], "GGAs": [{"method": "AM05", "program": "VASP 6.6.1", "values": {"volume": 12.16, "a": 5.698, "b": 7.893, "c": 5.409}, "minus_measured": {"volume": -0.23, "a": -0.031, "b": -0.024, "c": -0.056}, "volume_above_measured_percent": -1.9}, {"method": "BLYP", "program": "our DFT code", "values": {"volume": 12.94, "a": 5.801, "b": 8.084, "c": 5.52}, "minus_measured": {"volume": 0.55, "a": 0.072, "b": 0.167, "c": 0.055}, "volume_above_measured_percent": 4.4, "vCPU_hours": 0.11, "longest_run": "Our DFT code, BLYP relaxation (20 atoms, 36 k-points, 8 steps): 32 s on 4 vCPUs (AMD EPYC)"}, {"method": "PBE", "program": "VASP 6.6.1", "values": {"volume": 12.56, "a": 5.753, "b": 7.988, "c": 5.468}, "minus_measured": {"volume": 0.17, "a": 0.024, "b": 0.071, "c": 0.003}, "volume_above_measured_percent": 1.4}, {"method": "PBE", "program": "our DFT code", "values": {"volume": 12.58, "a": 5.754, "b": 7.993, "c": 5.47}, "minus_measured": {"volume": 0.19, "a": 0.025, "b": 0.076, "c": 0.005}, "volume_above_measured_percent": 1.5, "vCPU_hours": 0.073, "longest_run": "Our DFT code, PBE relaxation (20 atoms, 36 k-points, 7 steps): 27 s on 4 vCPUs (AMD EPYC)"}, {"method": "PBEsol", "program": "our DFT code", "values": {"volume": 12.13, "a": 5.7, "b": 7.874, "c": 5.407}, "minus_measured": {"volume": -0.26, "a": -0.029, "b": -0.043, "c": -0.058}, "volume_above_measured_percent": -2.1, "vCPU_hours": 0.074, "longest_run": "Our DFT code, PBEsol relaxation (20 atoms, 36 k-points, 7 steps): 26 s on 4 vCPUs (AMD EPYC)"}, {"method": "PBEsol", "program": "VASP 6.6.1", "values": {"volume": 12.12, "a": 5.698, "b": 7.873, "c": 5.405}, "minus_measured": {"volume": -0.27, "a": -0.031, "b": -0.044, "c": -0.06}, "volume_above_measured_percent": -2.2}, {"method": "revPBE", "program": "our DFT code", "values": {"volume": 12.83, "a": 5.782, "b": 8.065, "c": 5.502}, "minus_measured": {"volume": 0.44, "a": 0.053, "b": 0.148, "c": 0.037}, "volume_above_measured_percent": 3.5, "vCPU_hours": 0.082, "longest_run": "Our DFT code, revPBE relaxation (20 atoms, 36 k-points, 8 steps): 32 s on 4 vCPUs (AMD EPYC)"}, {"method": "RPBE", "program": "our DFT code", "values": {"volume": 12.92, "a": 5.792, "b": 8.092, "c": 5.514}, "minus_measured": {"volume": 0.53, "a": 0.063, "b": 0.175, "c": 0.049}, "volume_above_measured_percent": 4.3, "vCPU_hours": 0.082, "longest_run": "Our DFT code, RPBE relaxation (20 atoms, 36 k-points, 8 steps): 32 s on 4 vCPUs (AMD EPYC)"}], "GGAs with dispersion forces": [{"method": "BEEF-vdW", "program": "VASP 6.6.1", "values": {"volume": 12.68, "a": 5.769, "b": 8.011, "c": 5.488}, "minus_measured": {"volume": 0.29, "a": 0.04, "b": 0.094, "c": 0.023}, "volume_above_measured_percent": 2.3}, {"method": "optB86b-vdW", "program": "VASP 6.6.1", "values": {"volume": 12.3, "a": 5.733, "b": 7.9, "c": 5.432}, "minus_measured": {"volume": -0.09, "a": 0.004, "b": -0.017, "c": -0.033}, "volume_above_measured_percent": -0.7}, {"method": "optB88-vdW", "program": "VASP 6.6.1", "values": {"volume": 12.42, "a": 5.749, "b": 7.926, "c": 5.45}, "minus_measured": {"volume": 0.03, "a": 0.02, "b": 0.009, "c": -0.015}, "volume_above_measured_percent": 0.2}, {"method": "PBE+D3", "program": "our DFT code", "values": {"volume": 12.32, "a": 5.729, "b": 7.915, "c": 5.435}, "minus_measured": {"volume": -0.07, "a": 0.0, "b": -0.002, "c": -0.03}, "volume_above_measured_percent": -0.6, "vCPU_hours": 0.072, "longest_run": "Our DFT code, PBE+D3 relaxation (20 atoms, 36 k-points, 7 steps): 26 s on 4 vCPUs (AMD EPYC)"}, {"method": "rev-vdW-DF2", "program": "VASP 6.6.1", "values": {"volume": 12.33, "a": 5.736, "b": 7.907, "c": 5.436}, "minus_measured": {"volume": -0.06, "a": 0.007, "b": -0.01, "c": -0.029}, "volume_above_measured_percent": -0.5}, {"method": "revPBE+D3", "program": "our DFT code", "values": {"volume": 12.33, "a": 5.732, "b": 7.915, "c": 5.435}, "minus_measured": {"volume": -0.06, "a": 0.003, "b": -0.002, "c": -0.03}, "volume_above_measured_percent": -0.5, "vCPU_hours": 0.077, "longest_run": "Our DFT code, revPBE+D3 relaxation (20 atoms, 36 k-points, 7 steps): 26 s on 4 vCPUs (AMD EPYC)"}, {"method": "rVV10", "program": "VASP 6.6.1", "values": {"volume": 12.68, "a": 5.787, "b": 7.98, "c": 5.493}, "minus_measured": {"volume": 0.29, "a": 0.058, "b": 0.063, "c": 0.028}, "volume_above_measured_percent": 2.3}, {"method": "vdW-DF-cx", "program": "VASP 6.6.1", "values": {"volume": 12.19, "a": 5.718, "b": 7.874, "c": 5.416}, "minus_measured": {"volume": -0.2, "a": -0.011, "b": -0.043, "c": -0.049}, "volume_above_measured_percent": -1.6}, {"method": "vdW-DF2", "program": "VASP 6.6.1", "values": {"volume": 13.13, "a": 5.843, "b": 8.097, "c": 5.551}, "minus_measured": {"volume": 0.74, "a": 0.114, "b": 0.18, "c": 0.086}, "volume_above_measured_percent": 5.9}, {"method": "vdW-DF3-opt2", "program": "VASP 6.6.1", "values": {"volume": 12.27, "a": 5.73, "b": 7.892, "c": 5.428}, "minus_measured": {"volume": -0.12, "a": 0.001, "b": -0.025, "c": -0.037}, "volume_above_measured_percent": -1.0}], "meta-GGAs": [{"method": "LAK", "program": "VASP 6.6.1", "values": {"volume": 12.61, "a": 5.761, "b": 7.985, "c": 5.481}, "minus_measured": {"volume": 0.22, "a": 0.032, "b": 0.068, "c": 0.016}, "volume_above_measured_percent": 1.7}, {"method": "MS2", "program": "VASP 6.6.1", "values": {"volume": 12.23, "a": 5.695, "b": 7.919, "c": 5.423}, "minus_measured": {"volume": -0.16, "a": -0.034, "b": 0.002, "c": -0.042}, "volume_above_measured_percent": -1.3}, {"method": "revTPSS", "program": "VASP 6.6.1", "values": {"volume": 12.35, "a": 5.737, "b": 7.914, "c": 5.44}, "minus_measured": {"volume": -0.04, "a": 0.008, "b": -0.003, "c": -0.025}, "volume_above_measured_percent": -0.4}, {"method": "r²SCAN", "program": "our DFT code", "values": {"volume": 12.31, "a": 5.726, "b": 7.915, "c": 5.434}, "minus_measured": {"volume": -0.08, "a": -0.003, "b": -0.002, "c": -0.031}, "volume_above_measured_percent": -0.7, "vCPU_hours": 0.14, "longest_run": "Our DFT code, r²SCAN relaxation (20 atoms, 36 k-points, 6 steps): 21 s on 4 vCPUs (AMD EPYC)"}, {"method": "r²SCAN", "program": "VASP 6.6.1", "values": {"volume": 12.3, "a": 5.721, "b": 7.916, "c": 5.434}, "minus_measured": {"volume": -0.09, "a": -0.008, "b": -0.001, "c": -0.031}, "volume_above_measured_percent": -0.7}, {"method": "r²SCAN+D3", "program": "our DFT code", "values": {"volume": 12.2, "a": 5.714, "b": 7.882, "c": 5.419}, "minus_measured": {"volume": -0.19, "a": -0.015, "b": -0.035, "c": -0.046}, "volume_above_measured_percent": -1.6, "vCPU_hours": 0.078, "longest_run": "Our DFT code, r²SCAN+D3 single point (20 atoms, 180 k-points): 16 s on 4 vCPUs (AMD EPYC)"}, {"method": "r²SCAN+D4", "program": "our DFT code", "values": {"volume": 12.23, "a": 5.714, "b": 7.892, "c": 5.422}, "minus_measured": {"volume": -0.16, "a": -0.015, "b": -0.025, "c": -0.043}, "volume_above_measured_percent": -1.4, "vCPU_hours": 0.078, "longest_run": "Our DFT code, r²SCAN+D4 single point (20 atoms, 180 k-points): 15 s on 4 vCPUs (AMD EPYC)"}, {"method": "r²SCAN+rVV10", "program": "our DFT code", "values": {"volume": 12.21, "a": 5.716, "b": 7.881, "c": 5.42}, "minus_measured": {"volume": -0.18, "a": -0.013, "b": -0.036, "c": -0.045}, "volume_above_measured_percent": -1.5, "vCPU_hours": 0.11, "longest_run": "Our DFT code, r²SCAN+rVV10 single point (20 atoms, 36 k-points, spin-polarised): 10 s on 4 vCPUs (AMD EPYC)"}, {"method": "SCAN", "program": "VASP 6.6.1", "values": {"volume": 12.2, "a": 5.701, "b": 7.905, "c": 5.414}, "minus_measured": {"volume": -0.19, "a": -0.028, "b": -0.012, "c": -0.051}, "volume_above_measured_percent": -1.6}], "hybrid functionals": [{"method": "B3LYP", "program": "our DFT code", "values": {"volume": 12.61, "a": 5.754, "b": 8.003, "c": 5.477}, "minus_measured": {"volume": 0.22, "a": 0.025, "b": 0.086, "c": 0.012}, "volume_above_measured_percent": 1.8, "vCPU_hours": 1.3, "longest_run": "Our DFT code, B3LYP relaxation (20 atoms, 18 k-points, 7 steps): 3.2 min on 16 vCPUs (AMD EPYC)"}, {"method": "HSE06", "program": "our DFT code", "values": {"volume": 12.29, "a": 5.712, "b": 7.92, "c": 5.433}, "minus_measured": {"volume": -0.1, "a": -0.017, "b": 0.003, "c": -0.032}, "volume_above_measured_percent": -0.8, "vCPU_hours": 0.86, "longest_run": "Our DFT code, HSE06 relaxation (20 atoms, 18 k-points, 5 steps): 1.7 min on 16 vCPUs (AMD EPYC)"}, {"method": "HSE06+D3", "program": "our DFT code", "values": {"volume": 11.97, "a": 5.679, "b": 7.826, "c": 5.388}, "minus_measured": {"volume": -0.42, "a": -0.05, "b": -0.091, "c": -0.077}, "volume_above_measured_percent": -3.4, "vCPU_hours": 1.4, "longest_run": "Our DFT code, HSE06+D3 relaxation (20 atoms, 18 k-points, 6 steps): 3.2 min on 16 vCPUs (Intel Xeon)"}, {"method": "HSEsol", "program": "our DFT code", "values": {"volume": 12.0, "a": 5.675, "b": 7.844, "c": 5.39}, "minus_measured": {"volume": -0.39, "a": -0.054, "b": -0.073, "c": -0.075}, "volume_above_measured_percent": -3.2, "vCPU_hours": 1.5, "longest_run": "Our DFT code, HSEsol relaxation (20 atoms, 18 k-points, 6 steps): 3.6 min on 16 vCPUs (Intel Xeon)"}, {"method": "PBE0", "program": "our DFT code", "values": {"volume": 12.29, "a": 5.712, "b": 7.916, "c": 5.434}, "minus_measured": {"volume": -0.1, "a": -0.017, "b": -0.001, "c": -0.031}, "volume_above_measured_percent": -0.9, "vCPU_hours": 1.4, "longest_run": "Our DFT code, PBE0 relaxation (20 atoms, 18 k-points, 4 steps): 3.5 min on 16 vCPUs (AMD EPYC)"}, {"method": "r²SCAN0", "program": "our DFT code", "values": {"volume": 12.17, "a": 5.7, "b": 7.885, "c": 5.416}, "minus_measured": {"volume": -0.22, "a": -0.029, "b": -0.032, "c": -0.049}, "volume_above_measured_percent": -1.8, "vCPU_hours": 1.0, "longest_run": "Our DFT code, r²SCAN0 relaxation (20 atoms, 18 k-points, 4 steps): 2.3 min on 16 vCPUs (AMD EPYC)"}, {"method": "r²SCANh", "program": "our DFT code", "values": {"volume": 12.25, "a": 5.715, "b": 7.902, "c": 5.426}, "minus_measured": {"volume": -0.14, "a": -0.014, "b": -0.015, "c": -0.039}, "volume_above_measured_percent": -1.2, "vCPU_hours": 0.64, "longest_run": "Our DFT code, r²SCANh relaxation (20 atoms, 18 k-points, 4 steps): 75 s on 16 vCPUs (AMD EPYC)"}]}, "without_a_value": [{"methods": ["HSE06 in VASP"], "why": "Our set-up doesn't run it."}, {"methods": ["r²SCAN in ABINIT"], "why": "Our set-up doesn't run it."}, {"methods": ["r²SCAN-L in VASP"], "why": "Our set-up doesn't run it."}, {"methods": ["OFR2 in VASP"], "why": "Our set-up doesn't run it."}]}